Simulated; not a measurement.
{"formula": "NaYbP2S6", "space_group": "P-1", "property": "cell", "units": {"volume": "Å³ per atom", "a": "Å", "b": "Å", "c": "Å", "α": "degrees", "β": "degrees", "γ": "degrees"}, "notes": ["The measured volume is a single paper's, mostly at room temperature, and other papers' can differ from it by 1 or 2%.", "A calculated cell leaves out zero-point and thermal expansion, unless its method names them.", "The starting structure is a measured one from the Crystallography Open Database, with 20 atoms in the primitive cell.", "Each ground state has the lowest of a few collinear magnetic orders, which needn't be the real crystal's.", "The measured cell has been carried to the calculated one's setting, which needn't be its paper's.", "A method without structure_from relaxed the crystal itself. Its time sums all of its runs on this crystal, with any search of magnetic orders. A method with structure_from starts from that ground state, whose runs its time leaves out, and so does one with relaxed_again_from, which then relaxes the crystal by its own method. Runs on elements and free atoms, which many crystals share, are mostly left out too. Machines differ, so like runs' times can differ severalfold. K-points are counted before symmetry."], "notes_on_several_methods": [{"methods": ["LDA", "BLYP", "PBE", "PBEsol", "revPBE", "RPBE", "BEEF-vdW", "optB86b-vdW", "optB88-vdW", "PBE+D3", "rev-vdW-DF2", "revPBE+D3", "rVV10", "vdW-DF-cx", "vdW-DF2", "vdW-DF3-opt2", "MS2", "r²SCAN", "r²SCAN+D3", "r²SCAN+D4", "r²SCAN+rVV10", "SCAN"], "note": "The ground state's runs didn't search the filling of the open d or f shell, so a state of lower energy, perhaps with a gap, may have been missed."}], "measured": [{"quantity": "volume", "value": 21.81, "conditions": "at an unlisted temperature", "source": "Goh et al., Journal of Solid State Chemistry 160, 195, 2001; COD 1526108"}, {"quantity": "a", "value": 6.824, "conditions": "at an unlisted temperature", "source": "Goh et al., Journal of Solid State Chemistry 160, 195, 2001; COD 1526108"}, {"quantity": "b", "value": 7.037, "conditions": "at an unlisted temperature", "source": "Goh et al., Journal of Solid State Chemistry 160, 195, 2001; COD 1526108"}, {"quantity": "c", "value": 9.107, "conditions": "at an unlisted temperature", "source": "Goh et al., Journal of Solid State Chemistry 160, 195, 2001; COD 1526108"}, {"quantity": "α", "value": 87.17, "conditions": "at an unlisted temperature", "source": "Goh et al., Journal of Solid State Chemistry 160, 195, 2001; COD 1526108"}, {"quantity": "β", "value": 87.62, "conditions": "at an unlisted temperature", "source": "Goh et al., Journal of Solid State Chemistry 160, 195, 2001; COD 1526108"}, {"quantity": "γ", "value": 88.3, "conditions": "at an unlisted temperature", "source": "Goh et al., Journal of Solid State Chemistry 160, 195, 2001; COD 1526108"}], "calculated": {"the local density approximation": [{"method": "LDA", "program": "our DFT code", "values": {"volume": 20.56, "a": 6.727, "b": 6.932, "c": 8.833, "α": 88.15, "β": 87.53, "γ": 89.42}, "minus_measured": {"volume": -1.25, "a": -0.097, "b": -0.105, "c": -0.274, "α": 0.98, "β": -0.09, "γ": 1.12}, "volume_above_measured_percent": -5.7, "magnetic_order": "ferromagnetic, undecided", "vCPU_hours": 14, "longest_run": "Our DFT code, LDA single point (40 atoms, 48 k-points, spin-polarised, light settings): 12 min on 16 vCPUs (Intel Xeon)"}], "GGAs": [{"method": "BLYP", "program": "our DFT code", "values": {"volume": 25.87, "a": 7.192, "b": 7.4, "c": 9.781, "α": 85.48, "β": 86.15, "γ": 87.39}, "minus_measured": {"volume": 4.06, "a": 0.368, "b": 0.363, "c": 0.674, "α": -1.69, "β": -1.47, "γ": -0.91}, "volume_above_measured_percent": 18.6, "magnetic_order": "ferromagnetic, undecided", "vCPU_hours": 19, "longest_run": "Our DFT code, BLYP relaxation (20 atoms, 90 k-points, spin-polarised, 20 steps): 24 min on 16 vCPUs (Intel Xeon)"}, {"method": "PBE", "program": "VASP 6.6.1", "values": {"volume": 23.44, "a": 7.025, "b": 7.255, "c": 9.225, "α": 86.58, "β": 87.47, "γ": 88.46}, "minus_measured": {"volume": 1.63, "a": 0.201, "b": 0.218, "c": 0.118, "α": -0.59, "β": -0.15, "γ": 0.16}, "volume_above_measured_percent": 7.4, "magnetic_order": "ferromagnetic, undecided"}, {"method": "PBE", "program": "our DFT code", "values": {"volume": 23.49, "a": 7.034, "b": 7.262, "c": 9.225, "α": 86.5, "β": 87.64, "γ": 88.55}, "minus_measured": {"volume": 1.68, "a": 0.21, "b": 0.225, "c": 0.118, "α": -0.67, "β": 0.02, "γ": 0.25}, "volume_above_measured_percent": 7.7, "magnetic_order": "ferromagnetic", "vCPU_hours": 19, "longest_run": "Our DFT code, PBE relaxation (20 atoms, 90 k-points, spin-polarised, 10 steps): 16 min on 16 vCPUs (Intel Xeon)"}, {"method": "PBEsol", "program": "our DFT code", "notes": ["PBEsol puts Yb's filled 4f levels too high, which narrows the gap of a compound of divalent Yb or closes it, and its volume can be 10% too small."], "values": {"volume": 21.71, "a": 6.862, "b": 7.074, "c": 8.963, "α": 87.51, "β": 87.75, "γ": 89.31}, "minus_measured": {"volume": -0.1, "a": 0.038, "b": 0.037, "c": -0.144, "α": 0.34, "β": 0.13, "γ": 1.01}, "volume_above_measured_percent": -0.4, "magnetic_order": "ferromagnetic, undecided", "vCPU_hours": 13, "longest_run": "Our DFT code, PBEsol single point (40 atoms, 108 k-points, spin-polarised): 4.8 min on 16 vCPUs (Intel Xeon)"}, {"method": "PBEsol", "program": "VASP 6.6.1", "values": {"volume": 21.82, "a": 6.869, "b": 7.092, "c": 8.974, "α": 87.46, "β": 87.82, "γ": 89.27}, "minus_measured": {"volume": 0.01, "a": 0.045, "b": 0.055, "c": -0.133, "α": 0.29, "β": 0.2, "γ": 0.97}, "volume_above_measured_percent": 0.0, "magnetic_order": "ferromagnetic, undecided"}, {"method": "revPBE", "program": "our DFT code", "values": {"volume": 25.13, "a": 7.173, "b": 7.438, "c": 9.465, "α": 85.37, "β": 87.42, "γ": 87.97}, "minus_measured": {"volume": 3.32, "a": 0.349, "b": 0.401, "c": 0.358, "α": -1.8, "β": -0.2, "γ": -0.33}, "volume_above_measured_percent": 15.2, "magnetic_order": "ferromagnetic, undecided", "vCPU_hours": 15, "longest_run": "Our DFT code, revPBE relaxation (20 atoms, 90 k-points, spin-polarised, 11 steps): 11 min on 16 vCPUs (Intel Xeon)"}, {"method": "RPBE", "program": "our DFT code", "values": {"volume": 25.61, "a": 7.203, "b": 7.494, "c": 9.544, "α": 85, "β": 87.18, "γ": 87.68}, "minus_measured": {"volume": 3.8, "a": 0.379, "b": 0.457, "c": 0.437, "α": -2.17, "β": -0.44, "γ": -0.62}, "volume_above_measured_percent": 17.4, "magnetic_order": "ferromagnetic, undecided", "vCPU_hours": 30, "longest_run": "Our DFT code, RPBE relaxation (20 atoms, 90 k-points, spin-polarised, 12 steps): 10 min on 16 vCPUs (Intel Xeon)"}], "GGAs with dispersion forces": [{"method": "BEEF-vdW", "program": "VASP 6.6.1", "values": {"volume": 23.71, "a": 7.009, "b": 7.247, "c": 9.367, "α": 86.62, "β": 87.14, "γ": 88.37}, "minus_measured": {"volume": 1.9, "a": 0.185, "b": 0.21, "c": 0.26, "α": -0.55, "β": -0.48, "γ": 0.07}, "volume_above_measured_percent": 8.7, "magnetic_order": "ferromagnetic, undecided"}, {"method": "optB86b-vdW", "program": "VASP 6.6.1", "values": {"volume": 21.74, "a": 6.817, "b": 7.059, "c": 9.052, "α": 87.83, "β": 87.34, "γ": 89.05}, "minus_measured": {"volume": -0.07, "a": -0.007, "b": 0.022, "c": -0.055, "α": 0.66, "β": -0.28, "γ": 0.75}, "volume_above_measured_percent": -0.3, "magnetic_order": "ferromagnetic, undecided"}, {"method": "optB88-vdW", "program": "VASP 6.6.1", "values": {"volume": 22.34, "a": 6.895, "b": 7.109, "c": 9.136, "α": 87.58, "β": 87.22, "γ": 88.82}, "minus_measured": {"volume": 0.53, "a": 0.071, "b": 0.072, "c": 0.029, "α": 0.41, "β": -0.4, "γ": 0.52}, "volume_above_measured_percent": 2.4, "magnetic_order": "ferromagnetic, undecided"}, {"method": "PBE+D3", "program": "our DFT code", "values": {"volume": 21.43, "a": 6.794, "b": 7.019, "c": 9.006, "α": 87.91, "β": 87.19, "γ": 89.08}, "minus_measured": {"volume": -0.38, "a": -0.03, "b": -0.018, "c": -0.101, "α": 0.74, "β": -0.43, "γ": 0.78}, "volume_above_measured_percent": -1.8, "magnetic_order": "ferromagnetic, undecided", "vCPU_hours": 21, "longest_run": "Our DFT code, PBE+D3 relaxation (20 atoms, 90 k-points, spin-polarised, 9 steps): 14 min on 16 vCPUs (Intel Xeon)"}, {"method": "rev-vdW-DF2", "program": "VASP 6.6.1", "values": {"volume": 22.12, "a": 6.865, "b": 7.107, "c": 9.086, "α": 87.61, "β": 87.26, "γ": 88.89}, "minus_measured": {"volume": 0.31, "a": 0.041, "b": 0.07, "c": -0.021, "α": 0.44, "β": -0.36, "γ": 0.59}, "volume_above_measured_percent": 1.4, "magnetic_order": "ferromagnetic, undecided"}, {"method": "revPBE+D3", "program": "our DFT code", "values": {"volume": 20.78, "a": 6.681, "b": 6.939, "c": 8.978, "α": 88.46, "β": 87.12, "γ": 89.37}, "minus_measured": {"volume": -1.03, "a": -0.143, "b": -0.098, "c": -0.129, "α": 1.29, "β": -0.5, "γ": 1.07}, "volume_above_measured_percent": -4.7, "magnetic_order": "ferromagnetic, undecided", "vCPU_hours": 27, "longest_run": "Our DFT code, revPBE+D3 single point (40 atoms, 112 k-points, spin-polarised): 10 min on 32 vCPUs (Intel Xeon)"}, {"method": "rVV10", "program": "VASP 6.6.1", "values": {"volume": 22.6, "a": 6.943, "b": 7.118, "c": 9.169, "α": 87.52, "β": 86.96, "γ": 88.76}, "minus_measured": {"volume": 0.79, "a": 0.119, "b": 0.081, "c": 0.062, "α": 0.35, "β": -0.66, "γ": 0.46}, "volume_above_measured_percent": 3.6, "magnetic_order": "ferromagnetic, undecided"}, {"method": "vdW-DF-cx", "program": "VASP 6.6.1", "values": {"volume": 21.72, "a": 6.825, "b": 7.068, "c": 9.018, "α": 87.85, "β": 87.54, "γ": 89.24}, "minus_measured": {"volume": -0.09, "a": 0.001, "b": 0.031, "c": -0.089, "α": 0.68, "β": -0.08, "γ": 0.94}, "volume_above_measured_percent": -0.4, "magnetic_order": "ferromagnetic, undecided"}, {"method": "vdW-DF2", "program": "VASP 6.6.1", "values": {"volume": 24.48, "a": 7.109, "b": 7.289, "c": 9.481, "α": 86.89, "β": 86.66, "γ": 88.01}, "minus_measured": {"volume": 2.67, "a": 0.285, "b": 0.252, "c": 0.374, "α": -0.28, "β": -0.96, "γ": -0.29}, "volume_above_measured_percent": 12.2, "magnetic_order": "ferromagnetic, undecided"}, {"method": "vdW-DF3-opt2", "program": "VASP 6.6.1", "values": {"volume": 21.83, "a": 6.832, "b": 7.076, "c": 9.05, "α": 87.88, "β": 87.33, "γ": 89.1}, "minus_measured": {"volume": 0.02, "a": 0.008, "b": 0.039, "c": -0.057, "α": 0.71, "β": -0.29, "γ": 0.8}, "volume_above_measured_percent": 0.1, "magnetic_order": "ferromagnetic, undecided"}], "meta-GGAs": [{"method": "MS2", "program": "VASP 6.6.1", "values": {"volume": 22.48, "a": 6.942, "b": 7.104, "c": 9.136, "α": 87.08, "β": 88.29, "γ": 88.42}, "minus_measured": {"volume": 0.67, "a": 0.118, "b": 0.067, "c": 0.029, "α": -0.09, "β": 0.67, "γ": 0.12}, "volume_above_measured_percent": 3.1, "magnetic_order": "antiferromagnetic, undecided"}, {"method": "r²SCAN", "program": "our DFT code", "values": {"volume": 22.6, "a": 6.935, "b": 7.127, "c": 9.165, "α": 86.99, "β": 87.95, "γ": 88.47}, "minus_measured": {"volume": 0.79, "a": 0.111, "b": 0.09, "c": 0.058, "α": -0.18, "β": 0.33, "γ": 0.17}, "volume_above_measured_percent": 3.6, "magnetic_order": "ferromagnetic, undecided", "vCPU_hours": 101, "longest_run": "Our DFT code, r²SCAN relaxation (20 atoms, 90 k-points, spin-polarised, 9 steps): 31 min on 16 vCPUs (Intel Xeon)"}, {"method": "r²SCAN", "program": "VASP 6.6.1", "values": {"volume": 22.57, "a": 6.926, "b": 7.125, "c": 9.169, "α": 86.97, "β": 87.92, "γ": 88.34}, "minus_measured": {"volume": 0.76, "a": 0.102, "b": 0.088, "c": 0.062, "α": -0.2, "β": 0.3, "γ": 0.04}, "volume_above_measured_percent": 3.5, "magnetic_order": "ferromagnetic, undecided"}, {"method": "r²SCAN+D3", "program": "our DFT code", "values": {"volume": 21.76, "a": 6.83, "b": 7.039, "c": 9.072, "α": 87.47, "β": 87.66, "γ": 88.47}, "minus_measured": {"volume": -0.05, "a": 0.006, "b": 0.002, "c": -0.035, "α": 0.3, "β": 0.04, "γ": 0.17}, "volume_above_measured_percent": -0.2, "magnetic_order": "ferromagnetic, undecided", "vCPU_hours": 82, "longest_run": "Our DFT code, r²SCAN+D3 relaxation (20 atoms, 90 k-points, spin-polarised, 10 steps): 32 min on 16 vCPUs (Intel Xeon)"}, {"method": "r²SCAN+D4", "program": "our DFT code", "values": {"volume": 22.02, "a": 6.863, "b": 7.067, "c": 9.101, "α": 87.31, "β": 87.73, "γ": 88.43}, "minus_measured": {"volume": 0.21, "a": 0.039, "b": 0.03, "c": -0.006, "α": 0.14, "β": 0.11, "γ": 0.13}, "volume_above_measured_percent": 1.0, "magnetic_order": "ferromagnetic, undecided", "vCPU_hours": 71, "longest_run": "Our DFT code, r²SCAN+D4 relaxation (20 atoms, 90 k-points, spin-polarised, 10 steps): 28 min on 16 vCPUs (Intel Xeon)"}, {"method": "r²SCAN+rVV10", "program": "our DFT code", "values": {"volume": 21.89, "a": 6.846, "b": 7.052, "c": 9.088, "α": 87.44, "β": 87.72, "γ": 88.54}, "minus_measured": {"volume": 0.08, "a": 0.022, "b": 0.015, "c": -0.019, "α": 0.27, "β": 0.1, "γ": 0.24}, "volume_above_measured_percent": 0.4, "magnetic_order": "ferromagnetic, undecided", "vCPU_hours": 78, "longest_run": "Our DFT code, r²SCAN+rVV10 relaxation (20 atoms, 90 k-points, spin-polarised, 10 steps): 22 min on 16 vCPUs (Intel Xeon)"}, {"method": "SCAN", "program": "VASP 6.6.1", "values": {"volume": 22.26, "a": 6.911, "b": 7.092, "c": 9.106, "α": 87.01, "β": 88.07, "γ": 88.32}, "minus_measured": {"volume": 0.45, "a": 0.087, "b": 0.055, "c": -0.001, "α": -0.16, "β": 0.45, "γ": 0.02}, "volume_above_measured_percent": 2.1, "magnetic_order": "antiferromagnetic, undecided"}], "hybrid functionals": [{"method": "HSE06", "program": "our DFT code", "values": {"volume": 22.61, "a": 6.946, "b": 7.111, "c": 9.179, "α": 86.64, "β": 88.04, "γ": 88.04}, "minus_measured": {"volume": 0.8, "a": 0.122, "b": 0.074, "c": 0.072, "α": -0.53, "β": 0.42, "γ": -0.26}, "volume_above_measured_percent": 3.6, "magnetic_order": "ferromagnetic, undecided", "vCPU_hours": 699, "longest_run": "Our DFT code, HSE06 relaxation (40 atoms, 8 k-points, spin-polarised, 6 steps): 5.6 h on 32 vCPUs (Intel Xeon)"}, {"method": "HSE06+D3", "program": "our DFT code", "values": {"volume": 20.72, "a": 6.704, "b": 6.913, "c": 8.959, "α": 87.74, "β": 87.61, "γ": 88.24}, "minus_measured": {"volume": -1.09, "a": -0.12, "b": -0.124, "c": -0.148, "α": 0.57, "β": -0.01, "γ": -0.06}, "volume_above_measured_percent": -5.0, "magnetic_order": "ferromagnetic, undecided", "vCPU_hours": 704, "longest_run": "Our DFT code, HSE06+D3 relaxation (40 atoms, 8 k-points, spin-polarised, 8 steps): 3.2 h on 32 vCPUs (Intel Xeon)"}, {"method": "PBE0", "program": "our DFT code", "values": {"volume": 22.55, "a": 6.939, "b": 7.105, "c": 9.174, "α": 86.69, "β": 88.04, "γ": 88.06}, "minus_measured": {"volume": 0.74, "a": 0.115, "b": 0.068, "c": 0.067, "α": -0.48, "β": 0.42, "γ": -0.24}, "volume_above_measured_percent": 3.4, "magnetic_order": "ferromagnetic, undecided", "vCPU_hours": 662, "longest_run": "Our DFT code, PBE0 relaxation (40 atoms, 9 k-points, spin-polarised, 9 steps): 4.3 h on 32 vCPUs (Intel Xeon)"}, {"method": "r²SCANh", "program": "our DFT code", "values": {"volume": 22.36, "a": 6.913, "b": 7.082, "c": 9.155, "α": 86.96, "β": 88.13, "γ": 88.12}, "minus_measured": {"volume": 0.55, "a": 0.089, "b": 0.045, "c": 0.048, "α": -0.21, "β": 0.51, "γ": -0.18}, "volume_above_measured_percent": 2.5, "magnetic_order": "ferromagnetic, undecided", "vCPU_hours": 462, "longest_run": "Our DFT code, r²SCANh relaxation (40 atoms, 8 k-points, spin-polarised, 6 steps): 3.1 h on 32 vCPUs (Intel Xeon)"}]}, "without_a_value": [{"methods": ["HSEsol in our DFT code", "B3LYP in our DFT code", "r²SCAN in ABINIT", "revTPSS in VASP", "r²SCAN-L in VASP", "OFR2 in VASP"], "why": "It gave no result. The electrons did not reach self-consistency."}, {"methods": ["r²SCAN0 in our DFT code", "LAK in VASP"], "why": "It gave no result. It was stopped before it finished."}, {"methods": ["AM05 in VASP"], "why": "It gave no result. The electrons settled in another state when the bands were calculated."}]}